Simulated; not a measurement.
{"formula": "ZrRu", "space_group": "Pm-3m", "property": "formation and cohesive energy", "units": {"formation energy": "eV per atom", "cohesive energy": "eV per atom"}, "notes": ["A measured enthalpy of formation is usually for about 298 K, and from the elements in their standard states. It includes zero-point motion and the heat that the compound and its elements take up from 0 K, which a calculated formation energy leaves out.", "The measured volume is a single paper's, mostly at room temperature, and other papers' can differ from it by 1 or 2%.", "The starting structure is a measured one from the Crystallography Open Database, with 2 atoms in the primitive cell.", "A method without structure_from relaxed the crystal itself. Its time sums all of its runs on this crystal, with any search of magnetic orders. A method with structure_from starts from that ground state, whose runs its time leaves out, and so does one with relaxed_again_from, which then relaxes the crystal by its own method. Runs on elements and free atoms, which many crystals share, are mostly left out too. Machines differ, so like runs' times can differ severalfold. K-points are counted before symmetry."], "measured": [{"quantity": "enthalpy of formation", "value": -0.712, "conditions": "by calorimetry, taken here to be of the form with space group Pm-3m", "source": "quoted by Mahata, arXiv:2601.01326, 2026"}, {"quantity": "cohesive energy", "value": 7.15, "conditions": "as an enthalpy, which we made from the first enthalpy of formation above and the elements' measured enthalpies of atomisation at 298 K", "source": "for the elements, McBride et al., NASA Glenn Coefficients for Calculating Thermodynamic Properties of Individual Species, 2002; Li, A Compendium of Geochemistry, 2000, Table I-2, mostly from the NBS tables of 1982", "remark": "Vibrations, and the free atoms' spin–orbit coupling, usually put such a value below the cohesive energy that is calculated without them, most of all with light or with heavy elements."}], "calculated": {"learned potentials": [{"method": "MACE-MPA-0 (a learned potential that was trained on PBE), at its own relaxed structure and not DFT's", "program": "UPET 0.3.1; MACE 0.3.16; ASE 3.30", "values": {"formation energy": -0.644}, "minus_measured": {"formation energy": 0.068}, "vCPU_hours": 0.21, "longest_run": "The learned potentials MACE-MPA-0, PET-MAD, PET-OMat and PET-OMATPES, relaxation in each (12 atoms): 27 s on 4 vCPUs (AMD EPYC)", "time_is_shared_with": ["PET-MAD", "PET-OMATPES", "PET-OMat"]}, {"method": "PET-MAD (a learned potential that was trained on r²SCAN), at its own relaxed structure and not DFT's", "program": "UPET 0.3.1; MACE 0.3.16; ASE 3.30", "values": {"formation energy": -0.728}, "minus_measured": {"formation energy": -0.016}, "vCPU_hours": 0.21, "longest_run": "The learned potentials MACE-MPA-0, PET-MAD, PET-OMat and PET-OMATPES, relaxation in each (12 atoms): 27 s on 4 vCPUs (AMD EPYC)", "time_is_shared_with": ["PET-OMATPES", "PET-OMat", "MACE-MPA-0"]}, {"method": "PET-OMat (a learned potential that was trained on PBE), at its own relaxed structure and not DFT's", "program": "UPET 0.3.1; MACE 0.3.16; ASE 3.30", "values": {"formation energy": -0.652}, "minus_measured": {"formation energy": 0.06}, "vCPU_hours": 0.21, "longest_run": "The learned potentials MACE-MPA-0, PET-MAD, PET-OMat and PET-OMATPES, relaxation in each (12 atoms): 27 s on 4 vCPUs (AMD EPYC)", "time_is_shared_with": ["PET-MAD", "PET-OMATPES", "MACE-MPA-0"]}, {"method": "PET-OMATPES (a learned potential that was trained on r²SCAN), at its own relaxed structure and not DFT's", "program": "UPET 0.3.1; MACE 0.3.16; ASE 3.30", "values": {"formation energy": -0.744}, "minus_measured": {"formation energy": -0.032}, "vCPU_hours": 0.21, "longest_run": "The learned potentials MACE-MPA-0, PET-MAD, PET-OMat and PET-OMATPES, relaxation in each (12 atoms): 27 s on 4 vCPUs (AMD EPYC)", "time_is_shared_with": ["PET-MAD", "PET-OMat", "MACE-MPA-0"]}], "the local density approximation": [{"method": "LDA", "program": "our DFT code", "notes": ["Its PAW files were made for PBE, and in tests two programs' LDA formation energies typically differed by 0.01 eV per atom, and by 0.02 in oxides."], "values": {"formation energy": -0.635}, "minus_measured": {"formation energy": 0.077}, "volume_above_measured_percent": -3.8, "vCPU_hours": 0.016, "longest_run": "Our DFT code, LDA relaxation (2 atoms, 2,916 k-points, 5 steps): 4 s on 4 vCPUs (AMD EPYC)"}], "GGAs": [{"method": "BLYP", "program": "our DFT code", "values": {"formation energy": -0.708}, "minus_measured": {"formation energy": 0.004}, "volume_above_measured_percent": 5.9, "vCPU_hours": 0.028, "longest_run": "Our DFT code, BLYP relaxation (2 atoms, 5,488 k-points, 4 steps): 10 s on 4 vCPUs (Intel Xeon)"}, {"method": "PBE", "program": "VASP 6.6.1", "values": {"formation energy": -0.653}, "minus_measured": {"formation energy": 0.059}, "volume_above_measured_percent": 1.9}, {"method": "PBE", "program": "our DFT code", "values": {"formation energy": -0.653}, "minus_measured": {"formation energy": 0.059}, "volume_above_measured_percent": 1.8, "vCPU_hours": 0.026, "longest_run": "Our DFT code, PBE relaxation (2 atoms, 6,912 k-points, 4 steps): 11 s on 4 vCPUs (Intel Xeon)"}, {"method": "PBEsol", "program": "our DFT code", "values": {"formation energy": -0.637}, "minus_measured": {"formation energy": 0.075}, "volume_above_measured_percent": -1.7, "vCPU_hours": 0.027, "longest_run": "Our DFT code, PBEsol relaxation (2 atoms, 6,912 k-points, 4 steps): 11 s on 4 vCPUs (Intel Xeon)"}, {"method": "PBEsol", "program": "VASP 6.6.1", "values": {"formation energy": -0.637}, "minus_measured": {"formation energy": 0.075}, "volume_above_measured_percent": -1.6}, {"method": "revPBE", "program": "our DFT code", "values": {"formation energy": -0.651}, "minus_measured": {"formation energy": 0.061}, "volume_above_measured_percent": 3.2, "vCPU_hours": 0.024, "longest_run": "Our DFT code, revPBE relaxation (2 atoms, 2,916 k-points, 5 steps): 7 s on 4 vCPUs (Intel Xeon)"}, {"method": "RPBE", "program": "our DFT code", "values": {"formation energy": -0.651}, "minus_measured": {"formation energy": 0.061}, "volume_above_measured_percent": 3.7, "vCPU_hours": 0.03, "longest_run": "Our DFT code, RPBE relaxation (2 atoms, 5,488 k-points, 4 steps): 9 s on 4 vCPUs (Intel Xeon)"}], "GGAs with dispersion forces": [{"method": "BEEF-vdW", "program": "VASP 6.6.1", "values": {"formation energy": -0.679}, "minus_measured": {"formation energy": 0.033}, "volume_above_measured_percent": 2.6}, {"method": "optB86b-vdW", "program": "VASP 6.6.1", "values": {"formation energy": -0.664}, "minus_measured": {"formation energy": 0.048}, "volume_above_measured_percent": 0.0}, {"method": "optB88-vdW", "program": "VASP 6.6.1", "values": {"formation energy": -0.69}, "minus_measured": {"formation energy": 0.022}, "volume_above_measured_percent": 1.5}, {"method": "PBE+D3", "program": "our DFT code", "values": {"formation energy": -0.668}, "minus_measured": {"formation energy": 0.044}, "volume_above_measured_percent": -1.3, "vCPU_hours": 0.027, "longest_run": "Our DFT code, PBE+D3 relaxation (2 atoms, 6,912 k-points, 2 steps): 7 s on 4 vCPUs (Intel Xeon)"}, {"method": "rev-vdW-DF2", "program": "VASP 6.6.1", "values": {"formation energy": -0.665}, "minus_measured": {"formation energy": 0.047}, "volume_above_measured_percent": 0.2}, {"method": "revPBE+D3", "program": "our DFT code", "values": {"formation energy": -0.675}, "minus_measured": {"formation energy": 0.037}, "volume_above_measured_percent": -2.7, "vCPU_hours": 0.034, "longest_run": "Our DFT code, revPBE+D3 relaxation (2 atoms, 6,912 k-points, 4 steps): 10 s on 4 vCPUs (AMD EPYC)"}, {"method": "rVV10", "program": "VASP 6.6.1", "values": {"formation energy": -0.661}, "minus_measured": {"formation energy": 0.051}, "volume_above_measured_percent": 4.2}, {"method": "vdW-DF-cx", "program": "VASP 6.6.1", "values": {"formation energy": -0.653}, "minus_measured": {"formation energy": 0.059}, "volume_above_measured_percent": -1.2}, {"method": "vdW-DF2", "program": "VASP 6.6.1", "values": {"formation energy": -0.714}, "minus_measured": {"formation energy": -0.002}, "volume_above_measured_percent": 8.6}, {"method": "vdW-DF3-opt2", "program": "VASP 6.6.1", "values": {"formation energy": -0.666}, "minus_measured": {"formation energy": 0.046}, "volume_above_measured_percent": -0.1}, {"method": "BEEF-vdW, with its ensemble's spread", "program": "VASP 6.6.1", "relaxed_again_from": "r²SCAN", "uncertainty_of_the_calculation": {"formation energy": 0.07}, "values": {"formation energy": -0.679}, "minus_measured": {"formation energy": 0.033}}], "meta-GGAs": [{"method": "LAK", "program": "VASP 6.6.1", "values": {"formation energy": -0.773}, "minus_measured": {"formation energy": -0.061}, "volume_above_measured_percent": 5.6}, {"method": "MS2", "program": "VASP 6.6.1", "values": {"formation energy": -0.7}, "minus_measured": {"formation energy": 0.012}, "volume_above_measured_percent": 0.0}, {"method": "revTPSS", "program": "VASP 6.6.1", "notes": ["In our tests this functional took one or more elements, which it isn't run on, to energies that seem too low by over 0.1 eV per atom. A compound could do the same."], "values": {"formation energy": -0.642}, "minus_measured": {"formation energy": 0.07}, "volume_above_measured_percent": -0.7}, {"method": "r²SCAN", "program": "our DFT code", "values": {"formation energy": -0.72, "cohesive energy": 6.71}, "minus_measured": {"formation energy": -0.008, "cohesive energy": -0.44}, "volume_above_measured_percent": 0.8, "vCPU_hours": 0.1, "longest_run": "Our DFT code, r²SCAN relaxation (2 atoms, 2,916 k-points, spin-polarised, 5 steps): 39 s on 4 vCPUs (Intel Xeon)", "notes_on_the_results": {"notes": ["Its formation energy is from ω-Zr (space group P6/mmm, lower in r²SCAN than its usual form) and hcp Ru (space group P6_3/mmc)."]}}, {"method": "r²SCAN", "program": "VASP 6.6.1", "values": {"formation energy": -0.72, "cohesive energy": 6.7}, "minus_measured": {"formation energy": -0.008, "cohesive energy": -0.45}, "volume_above_measured_percent": 0.9, "notes_on_the_results": {"notes": ["Its formation energy is from ω-Zr (space group P6/mmm, lower in r²SCAN than its usual form) and hcp Ru (space group P6_3/mmc)."]}}, {"method": "r²SCAN", "program": "ABINIT 10.8.3", "values": {"formation energy": -0.733}, "minus_measured": {"formation energy": -0.021}, "volume_above_measured_percent": 0.9, "notes_on_the_results": {"notes": ["Its formation energy is from ω-Zr (space group P6/mmm, lower in r²SCAN than its usual form) and hcp Ru (space group P6_3/mmc)."]}}, {"method": "r²SCAN+D3", "program": "our DFT code", "values": {"formation energy": -0.726}, "minus_measured": {"formation energy": -0.014}, "volume_above_measured_percent": -0.5, "vCPU_hours": 0.11, "longest_run": "Our DFT code, r²SCAN+D3 relaxation (2 atoms, 2,916 k-points, spin-polarised, 5 steps): 38 s on 4 vCPUs (Intel Xeon)"}, {"method": "r²SCAN+D4", "program": "our DFT code", "values": {"formation energy": -0.711}, "minus_measured": {"formation energy": 0.001}, "volume_above_measured_percent": 0.4, "vCPU_hours": 0.083, "longest_run": "Our DFT code, r²SCAN+D4 relaxation (2 atoms, 2,916 k-points, spin-polarised, 5 steps): 29 s on 4 vCPUs (Intel Xeon)"}, {"method": "r²SCAN+rVV10", "program": "our DFT code", "values": {"formation energy": -0.714, "cohesive energy": 7.05}, "minus_measured": {"formation energy": -0.002, "cohesive energy": -0.1}, "volume_above_measured_percent": 0.0, "vCPU_hours": 0.088, "longest_run": "Our DFT code, r²SCAN+rVV10 relaxation (2 atoms, 2,916 k-points, spin-polarised, 5 steps): 38 s on 4 vCPUs (Intel Xeon)", "notes_on_the_results": {"notes": ["Its formation energy is from ω-Zr (space group P6/mmm, lower in r²SCAN+rVV10 than its usual form) and hcp Ru (space group P6_3/mmc)."]}}, {"method": "r²SCAN-L", "program": "VASP 6.6.1", "notes": ["In our tests this functional took one or more elements, which it isn't run on, to energies that seem too low by over 0.1 eV per atom. A compound could do the same."], "values": {"formation energy": -0.684}, "minus_measured": {"formation energy": 0.028}, "volume_above_measured_percent": 1.9}, {"method": "SCAN", "program": "VASP 6.6.1", "values": {"formation energy": -0.788}, "minus_measured": {"formation energy": -0.076}, "volume_above_measured_percent": 0.5}], "hybrid functionals": [{"method": "B3LYP", "program": "our DFT code", "values": {"formation energy": -0.927}, "minus_measured": {"formation energy": -0.215}, "volume_above_measured_percent": 3.3, "vCPU_hours": 1.2, "longest_run": "Our DFT code, B3LYP relaxation (2 atoms, 1,372 k-points, 5 steps): 2.2 min on 16 vCPUs (Intel Xeon)"}, {"method": "HSE06", "program": "our DFT code", "values": {"formation energy": -0.889}, "minus_measured": {"formation energy": -0.177}, "volume_above_measured_percent": -0.1, "vCPU_hours": 1.9, "longest_run": "Our DFT code, HSE06 relaxation (2 atoms, 1,372 k-points, 4 steps): 2.9 min on 16 vCPUs (Intel Xeon)"}, {"method": "HSE06", "program": "VASP 6.6.1", "values": {"formation energy": -0.892}, "minus_measured": {"formation energy": -0.18}, "volume_above_measured_percent": -0.1}, {"method": "HSE06+D3", "program": "our DFT code", "values": {"formation energy": -0.915}, "minus_measured": {"formation energy": -0.203}, "volume_above_measured_percent": -4.1, "vCPU_hours": 0.96, "longest_run": "Our DFT code, HSE06+D3 relaxation (2 atoms, 1,372 k-points, 5 steps): 76 s on 16 vCPUs (AMD EPYC)"}, {"method": "HSEsol", "program": "our DFT code", "values": {"formation energy": -0.872}, "minus_measured": {"formation energy": -0.16}, "volume_above_measured_percent": -2.3, "vCPU_hours": 2.0, "longest_run": "Our DFT code, HSEsol relaxation (2 atoms, 1,372 k-points, 5 steps): 2.7 min on 16 vCPUs (Intel Xeon)"}, {"method": "PBE0", "program": "our DFT code", "values": {"formation energy": -0.925}, "minus_measured": {"formation energy": -0.213}, "volume_above_measured_percent": 0.0, "vCPU_hours": 1.4, "longest_run": "Our DFT code, PBE0 relaxation (2 atoms, 1,372 k-points, 4 steps): 2.2 min on 16 vCPUs (Intel Xeon)"}, {"method": "r²SCAN0", "program": "our DFT code", "values": {"formation energy": -0.992}, "minus_measured": {"formation energy": -0.28}, "volume_above_measured_percent": 0.1, "vCPU_hours": 1.6, "longest_run": "Our DFT code, r²SCAN0 single point (2 atoms, 1,372 k-points, spin-polarised): 2.6 min on 16 vCPUs (Intel Xeon)"}, {"method": "r²SCANh", "program": "our DFT code", "values": {"formation energy": -0.825}, "minus_measured": {"formation energy": -0.113}, "volume_above_measured_percent": 0.4, "vCPU_hours": 1.6, "longest_run": "Our DFT code, r²SCANh relaxation (2 atoms, 1,372 k-points, 4 steps): 2.9 min on 16 vCPUs (Intel Xeon)"}], "the RPA": [{"method": "RPA", "program": "VASP 6.6.1", "structure_from": "r²SCAN", "qualified_as": {"formation energy": "from hcp Zr"}, "uncertainty_of_the_calculation": {"formation energy": 0.03, "cohesive energy": 0.19}, "notes": ["The RPA's orbitals, r²SCAN's and not PBEsol's, were chosen here partly because they matched measured energies and volumes slightly better, in tests that may have included this crystal."], "values": {"formation energy": -0.69, "cohesive energy": 6.95}, "minus_measured": {"formation energy": 0.02, "cohesive energy": -0.2}}]}, "without_a_value": [{"methods": ["AM05 in VASP"], "why": "It ran, and gave no value of this that we count. Its report says: Elemental Zr couldn't be calculated in AM05, so there is no formation energy."}, {"methods": ["OFR2 in VASP"], "why": "It gave no result. The electrons did not reach self-consistency."}, {"methods": ["AFQMC on cohesion, on r²SCAN in our DFT code"], "why": "Our set-up doesn't run it: As it's set up here, AFQMC walks closed shells at one k-point, so it takes only an insulator without moments, and this crystal isn't one."}, {"methods": ["diffusion Monte Carlo on cohesion, on r²SCAN in our DFT code"], "why": "Our set-up doesn't run it: As it's set up here, diffusion Monte Carlo takes only an insulator without moments, and this crystal isn't one."}]}